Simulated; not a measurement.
{"formula": "MgCr2O4", "space_group": "Fd-3m", "property": "magnetic order and moments", "units": {}, "notes": ["A real order can be non-collinear, or repeat over a longer distance than any of the few arrangements that are calculated.", "A calculated order is given here only by its sort, so an antiferromagnetic one may have another pattern than the measured one.", "The measured volume is a single paper's, mostly at room temperature, and other papers' can differ from it by 1 or 2%.", "The starting structure is a measured one from the Crystallography Open Database, with 14 atoms in the primitive cell.", "The ground states with a U are in r²SCAN+U (U = 1 eV on Cr) and PBE+U (U = 2.8 eV on Cr).", "Each ground state has the lowest of a few collinear magnetic orders, which needn't be the real crystal's.", "A method without structure_from relaxed the crystal itself. Its time sums all of its runs on this crystal, with any search of magnetic orders. A method with structure_from starts from that ground state, whose runs its time leaves out, and so does one with relaxed_again_from, which then relaxes the crystal by its own method. Runs on elements and free atoms, which many crystals share, are mostly left out too. Machines differ, so like runs' times can differ severalfold. K-points are counted before symmetry."], "measured": [{"quantity": "magnetic order", "value": "antiferromagnetic", "conditions": "k = (1/2, 1/2, 0) and (1, 0, 1/2), at 1.8 K, by neutron diffraction, on a single crystal", "source": "Gao et al., arXiv:1803.01703, 2018"}], "calculated": {"the local density approximation": [{"method": "LDA, among collinear orders", "program": "our DFT code", "values": {"magnetic order": "antiferromagnetic"}, "volume_above_measured_percent": -4.9, "vCPU_hours": 0.72, "longest_run": "Our DFT code, LDA single point with band energies (28 atoms, 150 k-points, bands at 23 k-points, spin-polarised): 34 s on 16 vCPUs (AMD EPYC)"}], "GGAs": [{"method": "AM05, among collinear orders", "program": "VASP 6.6.1", "values": {"magnetic order": "antiferromagnetic"}, "volume_above_measured_percent": -1.1}, {"method": "BLYP, among collinear orders", "program": "our DFT code", "values": {"magnetic order": "antiferromagnetic"}, "volume_above_measured_percent": 4.8, "vCPU_hours": 0.49, "longest_run": "Our DFT code, BLYP single point with band energies (28 atoms, 150 k-points, bands at 65 k-points, spin-polarised): 23 s on 16 vCPUs (AMD EPYC)"}, {"method": "PBE, among collinear orders", "program": "VASP 6.6.1", "values": {"magnetic order": "antiferromagnetic"}, "volume_above_measured_percent": 2.2}, {"method": "PBE, among collinear orders", "program": "our DFT code", "values": {"magnetic order": "antiferromagnetic"}, "volume_above_measured_percent": 2.1, "vCPU_hours": 0.53, "longest_run": "Our DFT code, PBE single point with band energies (28 atoms, 150 k-points, bands at 65 k-points, spin-polarised): 46 s on 16 vCPUs (Intel Xeon)"}, {"method": "PBEsol, among collinear orders", "program": "our DFT code", "values": {"magnetic order": "antiferromagnetic"}, "volume_above_measured_percent": -1.4, "vCPU_hours": 0.5, "longest_run": "Our DFT code, PBEsol single point with band energies (28 atoms, 150 k-points, bands at 65 k-points, spin-polarised): 38 s on 16 vCPUs (Intel Xeon)"}, {"method": "PBEsol, among collinear orders", "program": "VASP 6.6.1", "values": {"magnetic order": "antiferromagnetic"}, "volume_above_measured_percent": -1.3}, {"method": "revPBE, among collinear orders", "program": "our DFT code", "values": {"magnetic order": "antiferromagnetic"}, "volume_above_measured_percent": 4.4, "vCPU_hours": 0.65, "longest_run": "Our DFT code, revPBE single point with band energies (28 atoms, 150 k-points, bands at 65 k-points, spin-polarised): 49 s on 16 vCPUs (Intel Xeon)"}, {"method": "RPBE, among collinear orders", "program": "our DFT code", "values": {"magnetic order": "antiferromagnetic"}, "volume_above_measured_percent": 5.1, "vCPU_hours": 0.55, "longest_run": "Our DFT code, RPBE single point with band energies (28 atoms, 150 k-points, bands at 65 k-points, spin-polarised): 46 s on 16 vCPUs (Intel Xeon)"}], "GGAs with dispersion forces": [{"method": "BEEF-vdW, among collinear orders", "program": "VASP 6.6.1", "values": {"magnetic order": "antiferromagnetic"}, "volume_above_measured_percent": 3.9}, {"method": "optB86b-vdW, among collinear orders", "program": "VASP 6.6.1", "values": {"magnetic order": "antiferromagnetic"}, "volume_above_measured_percent": 0.4}, {"method": "optB88-vdW, among collinear orders", "program": "VASP 6.6.1", "values": {"magnetic order": "antiferromagnetic"}, "volume_above_measured_percent": 1.1}, {"method": "PBE+D3, among collinear orders", "program": "our DFT code", "values": {"magnetic order": "antiferromagnetic"}, "volume_above_measured_percent": 0.2, "vCPU_hours": 0.52, "longest_run": "Our DFT code, PBE+D3 single point with band energies (28 atoms, 150 k-points, bands at 65 k-points, spin-polarised): 47 s on 16 vCPUs (Intel Xeon)"}, {"method": "rev-vdW-DF2, among collinear orders", "program": "VASP 6.6.1", "values": {"magnetic order": "antiferromagnetic"}, "volume_above_measured_percent": 0.5}, {"method": "revPBE+D3, among collinear orders", "program": "our DFT code", "values": {"magnetic order": "antiferromagnetic"}, "volume_above_measured_percent": 0.4, "vCPU_hours": 0.45, "longest_run": "Our DFT code, revPBE+D3 single point with band energies (28 atoms, 150 k-points, bands at 65 k-points, spin-polarised): 22 s on 16 vCPUs (AMD EPYC)"}, {"method": "rVV10, among collinear orders", "program": "VASP 6.6.1", "values": {"magnetic order": "antiferromagnetic"}, "volume_above_measured_percent": 3.1}, {"method": "vdW-DF-cx, among collinear orders", "program": "VASP 6.6.1", "values": {"magnetic order": "antiferromagnetic"}, "volume_above_measured_percent": -0.3}, {"method": "vdW-DF2, among collinear orders", "program": "VASP 6.6.1", "values": {"magnetic order": "antiferromagnetic"}, "volume_above_measured_percent": 6.7}, {"method": "vdW-DF3-opt2, among collinear orders", "program": "VASP 6.6.1", "values": {"magnetic order": "antiferromagnetic"}, "volume_above_measured_percent": 0.0}], "meta-GGAs": [{"method": "LAK, among collinear orders", "program": "VASP 6.6.1", "values": {"magnetic order": "antiferromagnetic"}, "volume_above_measured_percent": 2.5}, {"method": "MS2, among collinear orders", "program": "VASP 6.6.1", "values": {"magnetic order": "antiferromagnetic"}, "volume_above_measured_percent": -0.1}, {"method": "revTPSS, among collinear orders", "program": "VASP 6.6.1", "values": {"magnetic order": "antiferromagnetic"}, "volume_above_measured_percent": 0.7}, {"method": "r²SCAN+D3, among collinear orders", "program": "our DFT code", "values": {"magnetic order": "antiferromagnetic"}, "volume_above_measured_percent": -0.7, "vCPU_hours": 0.64, "longest_run": "Our DFT code, r²SCAN+D3 single point with band energies (28 atoms, 150 k-points, bands at 65 k-points, spin-polarised): 63 s on 16 vCPUs (AMD EPYC)"}, {"method": "r²SCAN+D4, among collinear orders", "program": "our DFT code", "values": {"magnetic order": "antiferromagnetic"}, "volume_above_measured_percent": 3.2, "vCPU_hours": 0.45, "longest_run": "Our DFT code, r²SCAN+D4 single point with band energies (28 atoms, 150 k-points, bands at 65 k-points, spin-polarised): 25 s on 16 vCPUs (AMD EPYC)"}, {"method": "r²SCAN+rVV10, among collinear orders", "program": "our DFT code", "values": {"magnetic order": "antiferromagnetic"}, "volume_above_measured_percent": -0.6, "vCPU_hours": 0.49, "longest_run": "Our DFT code, r²SCAN+rVV10 single point with band energies (28 atoms, 150 k-points, bands at 65 k-points, spin-polarised): 41 s on 16 vCPUs (Intel Xeon)"}, {"method": "r²SCAN, among collinear orders", "program": "our DFT code", "values": {"magnetic order": "antiferromagnetic"}, "volume_above_measured_percent": 0.1, "vCPU_hours": 0.63, "longest_run": "Our DFT code, r²SCAN single point with band energies (28 atoms, 150 k-points, bands at 19 k-points, spin-polarised): 41 s on 16 vCPUs (Intel Xeon)"}, {"method": "r²SCAN, among collinear orders", "program": "VASP 6.6.1", "values": {"magnetic order": "antiferromagnetic"}, "volume_above_measured_percent": 0.1}, {"method": "r²SCAN, among collinear orders", "program": "ABINIT 10.8.3", "values": {"magnetic order": "antiferromagnetic"}, "volume_above_measured_percent": 0.4}, {"method": "SCAN, among collinear orders", "program": "VASP 6.6.1", "values": {"magnetic order": "antiferromagnetic"}, "volume_above_measured_percent": -0.5}], "functionals with a Hubbard U": [{"method": "PBE+U, among collinear orders", "program": "our DFT code", "values": {"magnetic order": "antiferromagnetic"}, "volume_above_measured_percent": 3.8, "vCPU_hours": 0.61, "longest_run": "Our DFT code, PBE+U single point with band energies (28 atoms, 216 k-points, bands at 64 k-points, spin-polarised): 48 s on 16 vCPUs (Intel Xeon)"}, {"method": "r²SCAN+U, among collinear orders", "program": "our DFT code", "values": {"magnetic order": "antiferromagnetic"}, "volume_above_measured_percent": 0.6, "vCPU_hours": 0.64, "longest_run": "Our DFT code, r²SCAN+U single point with band energies (28 atoms, 150 k-points, bands at 65 k-points, spin-polarised): 52 s on 16 vCPUs (Intel Xeon)"}], "hybrid functionals": [{"method": "B3LYP, among a few collinear orders from r²SCAN's search", "program": "our DFT code", "values": {"magnetic order": "antiferromagnetic"}, "volume_above_measured_percent": 2.1, "vCPU_hours": 3.5, "longest_run": "Our DFT code, B3LYP relaxation (28 atoms, 32 k-points, spin-polarised, 5 steps): 3.6 min on 16 vCPUs (Intel Xeon)"}, {"method": "HSE06+D3, among a few collinear orders from r²SCAN's search", "program": "our DFT code", "values": {"magnetic order": "antiferromagnetic"}, "volume_above_measured_percent": -2.2, "vCPU_hours": 3.1, "longest_run": "Our DFT code, HSE06+D3 single point (28 atoms, 32 k-points, spin-polarised): 2.8 min on 16 vCPUs (AMD EPYC)"}, {"method": "HSE06, among a few collinear orders from r²SCAN's search", "program": "our DFT code", "values": {"magnetic order": "antiferromagnetic"}, "volume_above_measured_percent": -0.2, "vCPU_hours": 3.4, "longest_run": "Our DFT code, HSE06 single point (28 atoms, 32 k-points, spin-polarised): 3.6 min on 16 vCPUs (AMD EPYC)"}, {"method": "HSEsol, among a few collinear orders from r²SCAN's search", "program": "our DFT code", "values": {"magnetic order": "antiferromagnetic"}, "volume_above_measured_percent": -2.4, "vCPU_hours": 7.0, "longest_run": "Our DFT code, HSEsol relaxation (28 atoms, 32 k-points, spin-polarised, 5 steps): 10 min on 16 vCPUs (AMD EPYC)"}, {"method": "PBE0, among a few collinear orders from r²SCAN's search", "program": "our DFT code", "values": {"magnetic order": "antiferromagnetic"}, "volume_above_measured_percent": -0.2, "vCPU_hours": 3.5, "longest_run": "Our DFT code, PBE0 single point (28 atoms, 32 k-points, spin-polarised): 5.0 min on 16 vCPUs (AMD EPYC)"}, {"method": "r²SCAN0, among a few collinear orders from r²SCAN's search", "program": "our DFT code", "values": {"magnetic order": "antiferromagnetic"}, "volume_above_measured_percent": -1.2, "vCPU_hours": 4.2, "longest_run": "Our DFT code, r²SCAN0 single point (28 atoms, 32 k-points, spin-polarised): 5.2 min on 16 vCPUs (AMD EPYC)"}, {"method": "r²SCANh, among a few collinear orders from r²SCAN's search", "program": "our DFT code", "values": {"magnetic order": "antiferromagnetic"}, "volume_above_measured_percent": -0.4, "vCPU_hours": 2.7, "longest_run": "Our DFT code, r²SCANh single point (28 atoms, 32 k-points, spin-polarised): 2.1 min on 16 vCPUs (AMD EPYC)"}]}, "without_a_value": [{"methods": ["r²SCAN-L in VASP"], "why": "Our set-up doesn't run it."}, {"methods": ["OFR2 in VASP"], "why": "Our set-up doesn't run it."}]}